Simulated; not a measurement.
{"formula": "Mg2Si", "space_group": "Fm-3m", "property": "cell", "units": {"volume": "Å³ per atom", "a": "Å"}, "notes": ["The measured volume is a single paper's, mostly at room temperature, and other papers' can differ from it by 1 or 2%.", "A calculated cell leaves out zero-point and thermal expansion, unless its method names them.", "The starting structure is a measured one from the Crystallography Open Database, with 3 atoms in the primitive cell.", "A method without structure_from relaxed the crystal itself. Its time sums all of its runs on this crystal, with any search of magnetic orders. A method with structure_from starts from that ground state, whose runs its time leaves out, and so does one with relaxed_again_from, which then relaxes the crystal by its own method. Runs on elements and free atoms, which many crystals share, are mostly left out too. Machines differ, so like runs' times can differ severalfold. K-points are counted before symmetry."], "measured": [{"quantity": "volume", "value": 21.34, "conditions": "at an unlisted temperature", "source": "Zeitschrift für Metallkunde 66, 605, 1975; COD 1537740"}, {"quantity": "a", "value": 6.35, "conditions": "at an unlisted temperature", "source": "Zeitschrift für Metallkunde 66, 605, 1975; COD 1537740"}], "calculated": {"learned potentials": [{"method": "MACE-MPA-0 (a learned potential that was trained on PBE), at its own relaxed structure and not DFT's", "program": "UPET 0.3.1; MACE 0.3.16; ASE 3.30", "calculation": "a look by learned potentials", "values": {"volume": 21.27}, "minus_measured": {"volume": -0.07}, "vCPU_hours": 0.33, "longest_run": "The learned potentials MACE-MPA-0, PET-MAD, PET-OMat and PET-OMATPES, relaxation in each (28 atoms): 37 s on 4 vCPUs (AMD EPYC)", "time_is_shared_with": ["PET-MAD", "PET-OMATPES", "PET-OMat"]}, {"method": "PET-MAD (a learned potential that was trained on r²SCAN), at its own relaxed structure and not DFT's", "program": "UPET 0.3.1; MACE 0.3.16; ASE 3.30", "calculation": "a look by learned potentials", "values": {"volume": 21.14}, "minus_measured": {"volume": -0.2}, "vCPU_hours": 0.33, "longest_run": "The learned potentials MACE-MPA-0, PET-MAD, PET-OMat and PET-OMATPES, relaxation in each (28 atoms): 37 s on 4 vCPUs (AMD EPYC)", "time_is_shared_with": ["PET-OMATPES", "PET-OMat", "MACE-MPA-0"]}, {"method": "PET-OMat (a learned potential that was trained on PBE), at its own relaxed structure and not DFT's", "program": "UPET 0.3.1; MACE 0.3.16; ASE 3.30", "calculation": "a look by learned potentials", "values": {"volume": 21.5}, "minus_measured": {"volume": 0.16}, "vCPU_hours": 0.33, "longest_run": "The learned potentials MACE-MPA-0, PET-MAD, PET-OMat and PET-OMATPES, relaxation in each (28 atoms): 37 s on 4 vCPUs (AMD EPYC)", "time_is_shared_with": ["PET-MAD", "PET-OMATPES", "MACE-MPA-0"]}, {"method": "PET-OMATPES (a learned potential that was trained on r²SCAN), at its own relaxed structure and not DFT's", "program": "UPET 0.3.1; MACE 0.3.16; ASE 3.30", "calculation": "a look by learned potentials", "values": {"volume": 21.18}, "minus_measured": {"volume": -0.16}, "vCPU_hours": 0.33, "longest_run": "The learned potentials MACE-MPA-0, PET-MAD, PET-OMat and PET-OMATPES, relaxation in each (28 atoms): 37 s on 4 vCPUs (AMD EPYC)", "time_is_shared_with": ["PET-MAD", "PET-OMat", "MACE-MPA-0"]}], "the local density approximation": [{"method": "LDA", "program": "our DFT code", "values": {"volume": 20.44, "a": 6.26}, "minus_measured": {"volume": -0.9, "a": -0.09}, "volume_above_measured_percent": -4.2, "vCPU_hours": 0.01, "longest_run": "Our DFT code, LDA relaxation (3 atoms, 7×7×7 k-mesh, 4 steps): 2 s on 4 vCPUs (Intel Xeon)"}], "GGAs": [{"method": "AM05", "program": "VASP 6.6.1", "values": {"volume": 21.13, "a": 6.329}, "minus_measured": {"volume": -0.21, "a": -0.021}, "volume_above_measured_percent": -1.0}, {"method": "BLYP", "program": "our DFT code", "values": {"volume": 21.97, "a": 6.412}, "minus_measured": {"volume": 0.63, "a": 0.062}, "volume_above_measured_percent": 3.0, "vCPU_hours": 0.032, "longest_run": "Our DFT code, BLYP relaxation (3 atoms, 7×7×7 k-mesh, 4 steps): 16 s on 4 vCPUs (Intel Xeon)"}, {"method": "PBE", "program": "VASP 6.6.1", "values": {"volume": 21.52, "a": 6.368}, "minus_measured": {"volume": 0.18, "a": 0.018}, "volume_above_measured_percent": 0.9}, {"method": "PBE", "program": "our DFT code", "values": {"volume": 21.48, "a": 6.364}, "minus_measured": {"volume": 0.14, "a": 0.014}, "volume_above_measured_percent": 0.7, "vCPU_hours": 0.012, "longest_run": "Our DFT code, PBE single point (3 atoms, 5×5×5 k-mesh, spin-polarised): 2 s on 4 vCPUs (AMD EPYC)"}, {"method": "PBEsol", "program": "our DFT code", "values": {"volume": 21.08, "a": 6.324}, "minus_measured": {"volume": -0.26, "a": -0.026}, "volume_above_measured_percent": -1.2, "vCPU_hours": 0.012, "longest_run": "Our DFT code, PBEsol single point (3 atoms, 6×6×6 k-mesh, light settings): 3 s on 4 vCPUs (Intel Xeon)"}, {"method": "PBEsol", "program": "VASP 6.6.1", "values": {"volume": 21.1, "a": 6.327}, "minus_measured": {"volume": -0.24, "a": -0.023}, "volume_above_measured_percent": -1.1}, {"method": "revPBE", "program": "our DFT code", "values": {"volume": 21.94, "a": 6.409}, "minus_measured": {"volume": 0.6, "a": 0.059}, "volume_above_measured_percent": 2.8, "vCPU_hours": 0.01, "longest_run": "Our DFT code, revPBE relaxation (3 atoms, 7×7×7 k-mesh, 4 steps): 2 s on 4 vCPUs (Intel Xeon)"}, {"method": "RPBE", "program": "our DFT code", "values": {"volume": 22.04, "a": 6.419}, "minus_measured": {"volume": 0.7, "a": 0.069}, "volume_above_measured_percent": 3.3, "vCPU_hours": 0.0078, "longest_run": "Our DFT code, RPBE relaxation (3 atoms, 7×7×7 k-mesh, 5 steps): 2 s on 4 vCPUs (Intel Xeon)"}, {"method": "PBEsol, at 300 K with vibrations, on the crystal relaxed again in that", "program": "Our DFT code; the learned potential PET-OMAD; the learned potential PET-MAD; the learned potential PET-OMat", "relaxed_again_from": "r²SCAN", "calculation": "quasi-harmonic phonons", "notes": ["Learned potentials only chose its wavevectors and screened its stability."], "values": {"volume": 21.43}, "details": {"volume": "and 21.09 without them"}, "minus_measured": {"volume": 0.09}, "vCPU_hours": 0.29, "longest_run": "Our DFT code, PBEsol single point (12 atoms, 128 k-points): 15 s on 4 vCPUs (Intel Xeon)"}], "GGAs with dispersion forces": [{"method": "BEEF-vdW", "program": "VASP 6.6.1", "values": {"volume": 21.51, "a": 6.367}, "minus_measured": {"volume": 0.17, "a": 0.017}, "volume_above_measured_percent": 0.8}, {"method": "optB86b-vdW", "program": "VASP 6.6.1", "values": {"volume": 21.25, "a": 6.341}, "minus_measured": {"volume": -0.09, "a": -0.009}, "volume_above_measured_percent": -0.4}, {"method": "optB88-vdW", "program": "VASP 6.6.1", "values": {"volume": 21.34, "a": 6.351}, "minus_measured": {"volume": 0.0, "a": 0.001}, "volume_above_measured_percent": 0.0}, {"method": "PBE+D3", "program": "our DFT code", "values": {"volume": 20.58, "a": 6.274}, "minus_measured": {"volume": -0.76, "a": -0.076}, "volume_above_measured_percent": -3.6, "vCPU_hours": 0.012, "longest_run": "Our DFT code, PBE+D3 relaxation (3 atoms, 7×7×7 k-mesh, 4 steps): 2 s on 4 vCPUs (AMD EPYC)"}, {"method": "rev-vdW-DF2", "program": "VASP 6.6.1", "values": {"volume": 21.27, "a": 6.344}, "minus_measured": {"volume": -0.07, "a": -0.006}, "volume_above_measured_percent": -0.3}, {"method": "revPBE+D3", "program": "our DFT code", "values": {"volume": 20.17, "a": 6.232}, "minus_measured": {"volume": -1.17, "a": -0.118}, "volume_above_measured_percent": -5.5, "vCPU_hours": 0.019, "longest_run": "Our DFT code, revPBE+D3 single point with band energies (3 atoms, 7×7×7 k-mesh, bands at 17 k-points): 6 s on 4 vCPUs (Intel Xeon)"}, {"method": "rVV10", "program": "VASP 6.6.1", "values": {"volume": 21.43, "a": 6.359}, "minus_measured": {"volume": 0.09, "a": 0.009}, "volume_above_measured_percent": 0.4}, {"method": "vdW-DF-cx", "program": "VASP 6.6.1", "values": {"volume": 21.34, "a": 6.351}, "minus_measured": {"volume": 0.0, "a": 0.001}, "volume_above_measured_percent": 0.0}, {"method": "vdW-DF2", "program": "VASP 6.6.1", "values": {"volume": 21.93, "a": 6.408}, "minus_measured": {"volume": 0.59, "a": 0.058}, "volume_above_measured_percent": 2.8}, {"method": "vdW-DF3-opt2", "program": "VASP 6.6.1", "values": {"volume": 21.17, "a": 6.334}, "minus_measured": {"volume": -0.17, "a": -0.016}, "volume_above_measured_percent": -0.8}], "meta-GGAs": [{"method": "LAK", "program": "VASP 6.6.1", "values": {"volume": 20.98, "a": 6.314}, "minus_measured": {"volume": -0.36, "a": -0.036}, "volume_above_measured_percent": -1.7}, {"method": "MS2", "program": "VASP 6.6.1", "values": {"volume": 20.96, "a": 6.312}, "minus_measured": {"volume": -0.38, "a": -0.038}, "volume_above_measured_percent": -1.8}, {"method": "OFR2", "program": "VASP 6.6.1", "values": {"volume": 20.85, "a": 6.301}, "minus_measured": {"volume": -0.49, "a": -0.049}, "volume_above_measured_percent": -2.3}, {"method": "revTPSS", "program": "VASP 6.6.1", "values": {"volume": 21.23, "a": 6.339}, "minus_measured": {"volume": -0.11, "a": -0.011}, "volume_above_measured_percent": -0.5}, {"method": "r²SCAN", "program": "our DFT code", "values": {"volume": 21.22, "a": 6.338}, "minus_measured": {"volume": -0.12, "a": -0.012}, "volume_above_measured_percent": -0.6, "vCPU_hours": 0.013, "longest_run": "Our DFT code, r²SCAN single point (3 atoms, 5×5×5 k-mesh, spin-polarised): 2 s on 4 vCPUs (AMD EPYC 9R45)"}, {"method": "r²SCAN", "program": "VASP 6.6.1", "values": {"volume": 21.11, "a": 6.327}, "minus_measured": {"volume": -0.23, "a": -0.023}, "volume_above_measured_percent": -1.1}, {"method": "r²SCAN", "program": "ABINIT 10.8.3", "values": {"volume": 21.25, "a": 6.341}, "minus_measured": {"volume": -0.09, "a": -0.009}, "volume_above_measured_percent": -0.4}, {"method": "r²SCAN+D3", "program": "our DFT code", "values": {"volume": 20.82, "a": 6.298}, "minus_measured": {"volume": -0.52, "a": -0.052}, "volume_above_measured_percent": -2.4, "vCPU_hours": 0.028, "longest_run": "Our DFT code, r²SCAN+D3 single point with band energies (3 atoms, 7×7×7 k-mesh, bands at 17 k-points): 8 s on 4 vCPUs (Intel Xeon)"}, {"method": "r²SCAN+D4", "program": "our DFT code", "values": {"volume": 21.01, "a": 6.318}, "minus_measured": {"volume": -0.33, "a": -0.032}, "volume_above_measured_percent": -1.5, "vCPU_hours": 0.014, "longest_run": "Our DFT code, r²SCAN+D4 relaxation (3 atoms, 7×7×7 k-mesh, 4 steps): 4 s on 4 vCPUs (Intel Xeon)"}, {"method": "r²SCAN+rVV10", "program": "our DFT code", "values": {"volume": 21.11, "a": 6.327}, "minus_measured": {"volume": -0.23, "a": -0.023}, "volume_above_measured_percent": -1.1, "vCPU_hours": 0.041, "longest_run": "Our DFT code, r²SCAN+rVV10 single point with band energies (3 atoms, 7×7×7 k-mesh, bands at 73 k-points): 15 s on 4 vCPUs (Intel Xeon)"}, {"method": "r²SCAN-L", "program": "VASP 6.6.1", "values": {"volume": 20.72, "a": 6.288}, "minus_measured": {"volume": -0.62, "a": -0.062}, "volume_above_measured_percent": -2.9}, {"method": "SCAN", "program": "VASP 6.6.1", "values": {"volume": 20.98, "a": 6.314}, "minus_measured": {"volume": -0.36, "a": -0.036}, "volume_above_measured_percent": -1.7}, {"method": "r²SCAN, at 300 K with vibrations", "program": "Our DFT code; the learned potential PET-OMAD; the learned potential PET-MAD; the learned potential PET-OMat", "structure_from": "r²SCAN", "calculation": "quasi-harmonic phonons", "notes": ["Learned potentials only chose its wavevectors and screened its stability."], "values": {"volume": 21.54}, "details": {"volume": "and 21.22 without them"}, "minus_measured": {"volume": 0.2}, "vCPU_hours": 0.72, "longest_run": "Our DFT code, r²SCAN single point (12 atoms, 216 k-points): 15 s on 16 vCPUs (Intel Xeon)"}], "hybrid functionals": [{"method": "B3LYP", "program": "our DFT code", "values": {"volume": 21.47, "a": 6.363}, "minus_measured": {"volume": 0.13, "a": 0.013}, "volume_above_measured_percent": 0.6, "vCPU_hours": 0.15, "longest_run": "Our DFT code, B3LYP relaxation (3 atoms, 5×5×5 k-mesh, 4 steps): 23 s on 16 vCPUs (Intel Xeon)"}, {"method": "HSE06", "program": "our DFT code", "values": {"volume": 21.22, "a": 6.338}, "minus_measured": {"volume": -0.12, "a": -0.012}, "volume_above_measured_percent": -0.6, "vCPU_hours": 0.056, "longest_run": "Our DFT code, HSE06 single point with band energies (3 atoms, 6×6×6 k-mesh, bands at 1 k-point): 5 s on 16 vCPUs (Intel Xeon)"}, {"method": "HSE06", "program": "VASP 6.6.1", "values": {"volume": 21.16, "a": 6.333}, "minus_measured": {"volume": -0.18, "a": -0.017}, "volume_above_measured_percent": -0.8}, {"method": "HSE06+D3", "program": "our DFT code", "values": {"volume": 20.17, "a": 6.232}, "minus_measured": {"volume": -1.17, "a": -0.118}, "volume_above_measured_percent": -5.5, "vCPU_hours": 0.098, "longest_run": "Our DFT code, HSE06+D3 relaxation (3 atoms, 5×5×5 k-mesh, 4 steps): 12 s on 16 vCPUs (Intel Xeon)"}, {"method": "HSEsol", "program": "our DFT code", "values": {"volume": 20.94, "a": 6.31}, "minus_measured": {"volume": -0.4, "a": -0.04}, "volume_above_measured_percent": -1.9, "vCPU_hours": 0.068, "longest_run": "Our DFT code, HSEsol relaxation (3 atoms, 5×5×5 k-mesh, 4 steps): 9 s on 16 vCPUs (Intel Xeon)"}, {"method": "PBE0", "program": "our DFT code", "values": {"volume": 21.15, "a": 6.331}, "minus_measured": {"volume": -0.19, "a": -0.019}, "volume_above_measured_percent": -0.9, "vCPU_hours": 0.069, "longest_run": "Our DFT code, PBE0 relaxation (3 atoms, 5×5×5 k-mesh, 3 steps): 6 s on 16 vCPUs (Intel Xeon)"}, {"method": "r²SCAN0", "program": "our DFT code", "values": {"volume": 21.07, "a": 6.324}, "minus_measured": {"volume": -0.27, "a": -0.026}, "volume_above_measured_percent": -1.2, "vCPU_hours": 0.099, "longest_run": "Our DFT code, r²SCAN0 relaxation (3 atoms, 5×5×5 k-mesh, 4 steps): 10 s on 16 vCPUs (Intel Xeon)"}, {"method": "r²SCANh", "program": "our DFT code", "values": {"volume": 21.14, "a": 6.33}, "minus_measured": {"volume": -0.2, "a": -0.02}, "volume_above_measured_percent": -0.9, "vCPU_hours": 0.11, "longest_run": "Our DFT code, r²SCANh single point with band energies (3 atoms, 6×6×6 k-mesh, bands at 1 k-point): 13 s on 16 vCPUs (Intel Xeon)"}], "quantum Monte Carlo and coupled clusters": [{"method": "AFQMC", "program": "Our DFT code; VASP 6.6.1", "structure_from": "r²SCAN", "calculation": "AFQMC on the volume", "qualified_as": {"volume": "in a supercell of 12 atoms, carried to the infinite crystal by the RPA"}, "uncertainty_of_the_calculation": {"volume": 0.23}, "notes": ["Our DFT code calculated the energy by auxiliary-field quantum Monte Carlo (AFQMC) at 19.20, 21.22 and 23.45 Å³ per atom, in a supercell of 12 atoms at one k-point, with a basis made from PBEsol's orbitals. VASP carried it to the infinite crystal by the random-phase approximation (RPA) on Hartree–Fock orbitals."], "values": {"volume": 21.13}, "minus_measured": {"volume": -0.21}}]}}